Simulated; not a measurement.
{"formula": "GdNi", "space_group": "Cmcm", "property": "magnetic order and moments", "units": {"net spin moment": "μB per formula unit", "spin moment of Ni": "μB"}, "notes": ["A real order can be non-collinear, or repeat over a longer distance than any of the few arrangements that are calculated.", "A measured moment includes the orbital part, which a calculation without spin–orbit coupling leaves out.", "An ordered moment that is measured by neutrons includes the orbital part, and in an antiferromagnet is lowered by zero-point fluctuations of the spins, while a calculated one is the spin within a sphere.", "An atom's calculated moment is the spin within a sphere whose radius is about 0.4 of its shortest bond. That isn't what is measured: in an ionic crystal it leaves out part of the ion's spin, a tenth in one test. So no difference from a measured moment is worked out.", "The measured volume is a single paper's, mostly at room temperature, and other papers' can differ from it by 1 or 2%.", "A ground state's magnetic order is among collinear orders.", "A ground state's net spin moment is of the spins alone.", "A ground state's spin moment of Ni is of the spin within an atomic sphere.", "A hybrid's magnetic order is among a few collinear orders from r²SCAN's search.", "The starting structure is a measured one from the Crystallography Open Database, with 4 atoms in the primitive cell.", "Each ground state has the lowest of a few collinear magnetic orders, which needn't be the real crystal's.", "A method without structure_from relaxed the crystal itself. Its time sums all of its runs on this crystal, with any search of magnetic orders. A method with structure_from starts from that ground state, whose runs its time leaves out, and so does one with relaxed_again_from, which then relaxes the crystal by its own method. Runs on elements and free atoms, which many crystals share, are mostly left out too. Machines differ, so like runs' times can differ severalfold. K-points are counted before symmetry."], "measured": [{"quantity": "magnetic order", "value": "ferrimagnetic", "conditions": "with small Ni moments opposite to those of Gd, at 25 K, by x-ray magnetic circular dichroism, on a polycrystal", "source": "Chuang et al., Physical Review B, 2020"}, {"quantity": "net moment", "value": 7.2, "source": "quoted by Chuang et al., Physical Review B, 2020"}, {"quantity": "ordered moment of Ni", "value": 0.12, "conditions": "roughly, spin and orbital parts together, opposite to the Gd moments, at 25 K, by x-ray magnetic circular dichroism, on a polycrystal", "source": "Chuang et al., Physical Review B, 2020"}], "calculated": {"the local density approximation": [{"method": "LDA", "program": "our DFT code", "qualified_as": {"net spin moment": "in its own antiferromagnetic order"}, "values": {"magnetic order": "antiferromagnetic", "net spin moment": 0.0, "spin moment of Ni": 0.02}, "minus_measured": {"net spin moment": -7.2}, "volume_above_measured_percent": -9.7, "vCPU_hours": 1.3, "longest_run": "Our DFT code, LDA single point with band energies (8 atoms, 1,440 k-points, bands at 420 k-points, spin-polarised): 2.6 min on 16 vCPUs (AMD EPYC)"}], "GGAs": [{"method": "AM05", "program": "VASP 6.6.1", "qualified_as": {"magnetic order": "undecided", "net spin moment": "in its own antiferromagnetic order"}, "values": {"magnetic order": "antiferromagnetic", "net spin moment": 0.0, "spin moment of Ni": 0.03}, "minus_measured": {"net spin moment": -7.2}, "volume_above_measured_percent": -5.6}, {"method": "BLYP", "program": "our DFT code", "qualified_as": {"net spin moment": "in its own antiferromagnetic order"}, "values": {"magnetic order": "antiferromagnetic", "net spin moment": 0.0, "spin moment of Ni": 0.02}, "minus_measured": {"net spin moment": -7.2}, "volume_above_measured_percent": 4.4, "vCPU_hours": 0.88, "longest_run": "Our DFT code, BLYP single point with band energies (8 atoms, 1,280 k-points, bands at 378 k-points, spin-polarised): 64 s on 16 vCPUs (Intel Xeon)"}, {"method": "PBE", "program": "VASP 6.6.1", "qualified_as": {"magnetic order": "undecided", "net spin moment": "in its own antiferromagnetic order"}, "values": {"magnetic order": "antiferromagnetic", "net spin moment": 0.0, "spin moment of Ni": 0.03}, "minus_measured": {"net spin moment": -7.2}, "volume_above_measured_percent": 0.1}, {"method": "PBE", "program": "our DFT code", "qualified_as": {"magnetic order": "undecided", "net spin moment": "in its own antiferromagnetic order"}, "values": {"magnetic order": "antiferromagnetic", "net spin moment": 0.0, "spin moment of Ni": 0.04}, "minus_measured": {"net spin moment": -7.2}, "volume_above_measured_percent": -0.2, "vCPU_hours": 1.1, "longest_run": "Our DFT code, PBE relaxation (8 atoms, 1,280 k-points, spin-polarised, 5 steps): 71 s on 16 vCPUs (Intel Xeon)"}, {"method": "PBEsol", "program": "our DFT code", "qualified_as": {"net spin moment": "in its own antiferromagnetic order"}, "values": {"magnetic order": "antiferromagnetic", "net spin moment": 0.0, "spin moment of Ni": 0.03}, "minus_measured": {"net spin moment": -7.2}, "volume_above_measured_percent": -5.8, "vCPU_hours": 1.3, "longest_run": "Our DFT code, PBEsol relaxation (4 atoms, 3,000 k-points, spin-polarised, 6 steps): 1.7 min on 16 vCPUs (AMD EPYC)"}, {"method": "PBEsol", "program": "VASP 6.6.1", "qualified_as": {"magnetic order": "undecided", "net spin moment": "in its own antiferromagnetic order"}, "values": {"magnetic order": "antiferromagnetic", "net spin moment": 0.0, "spin moment of Ni": 0.03}, "minus_measured": {"net spin moment": -7.2}, "volume_above_measured_percent": -5.9}, {"method": "revPBE", "program": "our DFT code", "qualified_as": {"magnetic order": "undecided", "net spin moment": "in its own antiferromagnetic order"}, "values": {"magnetic order": "antiferromagnetic", "net spin moment": 0.0, "spin moment of Ni": 0.04}, "minus_measured": {"net spin moment": -7.2}, "volume_above_measured_percent": 2.9, "vCPU_hours": 1.0, "longest_run": "Our DFT code, revPBE single point (8 atoms, 1,280 k-points, spin-polarised): 73 s on 16 vCPUs (Intel Xeon)"}, {"method": "RPBE", "program": "our DFT code", "qualified_as": {"magnetic order": "undecided", "net spin moment": "in its own antiferromagnetic order"}, "values": {"magnetic order": "antiferromagnetic", "net spin moment": 0.0, "spin moment of Ni": 0.04}, "minus_measured": {"net spin moment": -7.2}, "volume_above_measured_percent": 4.0, "vCPU_hours": 1.1, "longest_run": "Our DFT code, RPBE relaxation (4 atoms, 2,808 k-points, spin-polarised, 6 steps): 65 s on 16 vCPUs (Intel Xeon)"}], "GGAs with dispersion forces": [{"method": "BEEF-vdW", "program": "VASP 6.6.1", "qualified_as": {"magnetic order": "undecided", "net spin moment": "in its own antiferromagnetic order"}, "values": {"magnetic order": "antiferromagnetic", "net spin moment": 0.0, "spin moment of Ni": 0.04}, "minus_measured": {"net spin moment": -7.2}, "volume_above_measured_percent": 2.5}, {"method": "optB86b-vdW", "program": "VASP 6.6.1", "qualified_as": {"magnetic order": "undecided", "net spin moment": "in its own antiferromagnetic order"}, "values": {"magnetic order": "antiferromagnetic", "net spin moment": 0.0, "spin moment of Ni": 0.03}, "minus_measured": {"net spin moment": -7.2}, "volume_above_measured_percent": -3.4}, {"method": "optB88-vdW", "program": "VASP 6.6.1", "qualified_as": {"magnetic order": "undecided", "net spin moment": "in its own antiferromagnetic order"}, "values": {"magnetic order": "antiferromagnetic", "net spin moment": 0.0, "spin moment of Ni": 0.03}, "minus_measured": {"net spin moment": -7.2}, "volume_above_measured_percent": -2.0}, {"method": "PBE+D3", "program": "our DFT code", "qualified_as": {"net spin moment": "in its own antiferromagnetic order"}, "values": {"magnetic order": "antiferromagnetic", "net spin moment": 0.0, "spin moment of Ni": 0.03}, "minus_measured": {"net spin moment": -7.2}, "volume_above_measured_percent": -5.2, "vCPU_hours": 1.0, "longest_run": "Our DFT code, PBE+D3 single point (8 atoms, 200 k-points, spin-polarised, light settings): 46 s on 4 vCPUs (Intel Xeon)"}, {"method": "rev-vdW-DF2", "program": "VASP 6.6.1", "qualified_as": {"magnetic order": "undecided", "net spin moment": "in its own antiferromagnetic order"}, "values": {"magnetic order": "antiferromagnetic", "net spin moment": 0.0, "spin moment of Ni": 0.03}, "minus_measured": {"net spin moment": -7.2}, "volume_above_measured_percent": -2.9}, {"method": "revPBE+D3", "program": "our DFT code", "qualified_as": {"net spin moment": "in its own antiferromagnetic order"}, "values": {"magnetic order": "antiferromagnetic", "net spin moment": 0.0, "spin moment of Ni": 0.04}, "minus_measured": {"net spin moment": -7.2}, "volume_above_measured_percent": -6.8, "vCPU_hours": 1.5, "longest_run": "Our DFT code, revPBE+D3 relaxation (8 atoms, 1,440 k-points, spin-polarised, 4 steps): 94 s on 16 vCPUs (AMD EPYC)"}, {"method": "rVV10", "program": "VASP 6.6.1", "qualified_as": {"magnetic order": "undecided", "net spin moment": "in its own antiferromagnetic order"}, "values": {"magnetic order": "antiferromagnetic", "net spin moment": 0.0, "spin moment of Ni": 0.04}, "minus_measured": {"net spin moment": -7.2}, "volume_above_measured_percent": 0.6}, {"method": "vdW-DF-cx", "program": "VASP 6.6.1", "qualified_as": {"magnetic order": "undecided", "net spin moment": "in its own antiferromagnetic order"}, "values": {"magnetic order": "antiferromagnetic", "net spin moment": 0.0, "spin moment of Ni": 0.03}, "minus_measured": {"net spin moment": -7.2}, "volume_above_measured_percent": -5.0}, {"method": "vdW-DF2", "program": "VASP 6.6.1", "qualified_as": {"magnetic order": "undecided", "net spin moment": "in its own antiferromagnetic order"}, "values": {"magnetic order": "antiferromagnetic", "net spin moment": 0.0, "spin moment of Ni": 0.02}, "minus_measured": {"net spin moment": -7.2}, "volume_above_measured_percent": 7.6}, {"method": "vdW-DF3-opt2", "program": "VASP 6.6.1", "qualified_as": {"magnetic order": "undecided", "net spin moment": "in its own antiferromagnetic order"}, "values": {"magnetic order": "antiferromagnetic", "net spin moment": 0.0, "spin moment of Ni": 0.03}, "minus_measured": {"net spin moment": -7.2}, "volume_above_measured_percent": -3.5}], "meta-GGAs": [{"method": "LAK", "program": "VASP 6.6.1", "qualified_as": {"magnetic order": "its energy against the other sort of order wasn't established"}, "values": {"magnetic order": "ferrimagnetic", "net spin moment": 7.53, "spin moment of Ni": 0.35}, "minus_measured": {"net spin moment": 0.33}, "volume_above_measured_percent": 5.5}, {"method": "r²SCAN", "program": "our DFT code", "notes": ["In our tests r²SCAN made most magnetic metals' net moments too large, a few by over half. A weak moment can be several times too large, and even a large one may not be real."], "values": {"magnetic order": "ferromagnetic", "net spin moment": 7.44, "spin moment of Ni": 0.17}, "minus_measured": {"net spin moment": 0.24}, "volume_above_measured_percent": -1.5, "vCPU_hours": 0.84, "longest_run": "Our DFT code, r²SCAN relaxation (4 atoms, 2,560 k-points, spin-polarised, 6 steps): 92 s on 4 vCPUs (Intel Xeon 6975P-C)"}, {"method": "r²SCAN", "program": "VASP 6.6.1", "notes": ["In our tests r²SCAN made most magnetic metals' net moments too large, a few by over half. A weak moment can be several times too large, and even a large one may not be real."], "values": {"magnetic order": "ferromagnetic", "net spin moment": 7.44, "spin moment of Ni": 0.17}, "minus_measured": {"net spin moment": 0.24}, "volume_above_measured_percent": -1.4}, {"method": "r²SCAN", "program": "ABINIT 10.8.3", "notes": ["In our tests r²SCAN made most magnetic metals' net moments too large, a few by over half. A weak moment can be several times too large, and even a large one may not be real."], "values": {"magnetic order": "ferromagnetic", "net spin moment": 7.45, "spin moment of Ni": 0.17}, "minus_measured": {"net spin moment": 0.25}, "volume_above_measured_percent": -0.8}, {"method": "r²SCAN+D3", "program": "our DFT code", "notes": ["In our tests, without D3, r²SCAN made most magnetic metals' net moments too large, a few by over half. A weak moment can be several times too large, and even a large one may not be real."], "values": {"magnetic order": "ferromagnetic", "net spin moment": 7.44, "spin moment of Ni": 0.16}, "minus_measured": {"net spin moment": 0.24}, "volume_above_measured_percent": -3.8, "vCPU_hours": 1.2, "longest_run": "Our DFT code, r²SCAN+D3 single point (8 atoms, 1,440 k-points, spin-polarised): 77 s on 16 vCPUs (Intel Xeon)"}, {"method": "r²SCAN+D4", "program": "our DFT code", "notes": ["In our tests, without D4, r²SCAN made most magnetic metals' net moments too large, a few by over half. A weak moment can be several times too large, and even a large one may not be real."], "values": {"magnetic order": "ferromagnetic", "net spin moment": 7.44, "spin moment of Ni": 0.16}, "minus_measured": {"net spin moment": 0.24}, "volume_above_measured_percent": -2.6, "vCPU_hours": 1.8, "longest_run": "Our DFT code, r²SCAN+D4 relaxation (8 atoms, 1,280 k-points, spin-polarised, 6 steps): 2.9 min on 16 vCPUs (Intel Xeon)"}, {"method": "r²SCAN+rVV10", "program": "our DFT code", "notes": ["In our tests, without rVV10, r²SCAN made most magnetic metals' net moments too large, a few by over half. A weak moment can be several times too large, and even a large one may not be real."], "values": {"magnetic order": "ferromagnetic", "net spin moment": 7.44, "spin moment of Ni": 0.16}, "minus_measured": {"net spin moment": 0.24}, "volume_above_measured_percent": -3.2, "vCPU_hours": 1.8, "longest_run": "Our DFT code, r²SCAN+rVV10 relaxation (8 atoms, 1,280 k-points, spin-polarised, 6 steps): 1.9 min on 16 vCPUs (Intel Xeon)"}], "hybrid functionals": [{"method": "B3LYP", "program": "our DFT code", "qualified_as": {"magnetic order": "undecided"}, "values": {"magnetic order": "ferromagnetic", "net spin moment": 7.29, "spin moment of Ni": 0.09}, "minus_measured": {"net spin moment": 0.09}, "volume_above_measured_percent": 2.4, "vCPU_hours": 26, "longest_run": "Our DFT code, B3LYP relaxation (8 atoms, 144 k-points, spin-polarised, 7 steps): 40 min on 16 vCPUs (AMD EPYC)"}, {"method": "HSE06", "program": "our DFT code", "qualified_as": {"magnetic order": "undecided"}, "values": {"magnetic order": "ferromagnetic", "net spin moment": 7.42, "spin moment of Ni": 0.18}, "minus_measured": {"net spin moment": 0.22}, "volume_above_measured_percent": -0.3, "vCPU_hours": 19, "longest_run": "Our DFT code, HSE06 relaxation (8 atoms, 144 k-points, spin-polarised, 6 steps): 28 min on 16 vCPUs (AMD EPYC)"}, {"method": "HSE06+D3", "program": "our DFT code", "qualified_as": {"magnetic order": "undecided"}, "values": {"magnetic order": "ferromagnetic", "net spin moment": 7.36, "spin moment of Ni": 0.13}, "minus_measured": {"net spin moment": 0.16}, "volume_above_measured_percent": -7.4, "vCPU_hours": 28, "longest_run": "Our DFT code, HSE06+D3 relaxation (8 atoms, 144 k-points, spin-polarised, 12 steps): 62 min on 16 vCPUs (Intel Xeon)"}, {"method": "HSEsol", "program": "our DFT code", "qualified_as": {"magnetic order": "undecided"}, "values": {"magnetic order": "ferromagnetic", "net spin moment": 7.36, "spin moment of Ni": 0.13}, "minus_measured": {"net spin moment": 0.16}, "volume_above_measured_percent": -4.5, "vCPU_hours": 30, "longest_run": "Our DFT code, HSEsol relaxation (8 atoms, 144 k-points, spin-polarised, 6 steps): 60 min on 16 vCPUs (Intel Xeon)"}, {"method": "PBE0", "program": "our DFT code", "qualified_as": {"magnetic order": "undecided"}, "values": {"magnetic order": "ferromagnetic", "net spin moment": 7.42, "spin moment of Ni": 0.19}, "minus_measured": {"net spin moment": 0.22}, "volume_above_measured_percent": -0.3, "vCPU_hours": 38, "longest_run": "Our DFT code, PBE0 relaxation (8 atoms, 144 k-points, spin-polarised, 9 steps): 70 min on 16 vCPUs (Intel Xeon)"}, {"method": "r²SCAN0", "program": "our DFT code", "qualified_as": {"magnetic order": "undecided", "net spin moment": "in its own antiferromagnetic order"}, "values": {"magnetic order": "antiferromagnetic", "net spin moment": 0.0, "spin moment of Ni": 0.51}, "minus_measured": {"net spin moment": -7.2}, "volume_above_measured_percent": -0.8, "vCPU_hours": 58, "longest_run": "Our DFT code, r²SCAN0 relaxation (8 atoms, 144 k-points, spin-polarised, 7 steps): 1.8 h on 16 vCPUs (Intel Xeon)"}, {"method": "r²SCANh", "program": "our DFT code", "qualified_as": {"magnetic order": "undecided"}, "values": {"magnetic order": "ferromagnetic", "net spin moment": 7.5, "spin moment of Ni": 0.24}, "minus_measured": {"net spin moment": 0.3}, "volume_above_measured_percent": -1.4, "vCPU_hours": 16, "longest_run": "Our DFT code, r²SCANh relaxation (8 atoms, 144 k-points, spin-polarised, 5 steps): 22 min on 16 vCPUs (AMD EPYC)"}]}, "without_a_value": [{"methods": ["PBE+U in our DFT code"], "why": "Our set-up doesn't run it: PBE+U's Hubbard U and elements' energies were fitted to oxides, and don't hold in an alloy."}, {"methods": ["SCAN in VASP"], "why": "Our set-up doesn't run it."}, {"methods": ["revTPSS in VASP"], "why": "Our set-up doesn't run it."}, {"methods": ["MS2 in VASP"], "why": "Our set-up doesn't run it."}, {"methods": ["r²SCAN-L in VASP"], "why": "Our set-up doesn't run it."}, {"methods": ["OFR2 in VASP"], "why": "Our set-up doesn't run it."}]}